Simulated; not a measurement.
{"formula": "BaHo2CuO5", "space_group": "Pnma", "property": "cell", "units": {"volume": "Å³ per atom", "a": "Å", "b": "Å", "c": "Å"}, "notes": ["The measured volume is a single paper's, mostly at room temperature, and other papers' can differ from it by 1 or 2%.", "A calculated cell leaves out zero-point and thermal expansion, unless its method names them.", "The starting structure is a measured one from the Crystallography Open Database, with 36 atoms in the primitive cell.", "Our PAW files hold the 4f electrons of Ho in the core, as those of a trivalent ion, so its 4f moments and levels are left out unless a method treats that shell by name.", "The ground states with a U are in r²SCAN+U (U = 3 eV on Cu).", "Each ground state has the lowest of a few collinear magnetic orders, which needn't be the real crystal's.", "A method without structure_from relaxed the crystal itself. Its time sums all of its runs on this crystal, with any search of magnetic orders. A method with structure_from starts from that ground state, whose runs its time leaves out, and so does one with relaxed_again_from, which then relaxes the crystal by its own method. Runs on elements and free atoms, which many crystals share, are mostly left out too. Machines differ, so like runs' times can differ severalfold. K-points are counted before symmetry."], "measured": [{"quantity": "volume", "value": 13.67, "conditions": "at an unlisted temperature", "source": "Salinas-Sanchez et al., Journal of Solid State Chemistry, 1992; COD 1006052"}, {"quantity": "a", "value": 12.182, "conditions": "at an unlisted temperature", "source": "Salinas-Sanchez et al., Journal of Solid State Chemistry, 1992; COD 1006052"}, {"quantity": "b", "value": 5.663, "conditions": "at an unlisted temperature", "source": "Salinas-Sanchez et al., Journal of Solid State Chemistry, 1992; COD 1006052"}, {"quantity": "c", "value": 7.134, "conditions": "at an unlisted temperature", "source": "Salinas-Sanchez et al., Journal of Solid State Chemistry, 1992; COD 1006052"}], "calculated": {"the local density approximation": [{"method": "LDA", "program": "dft", "values": {"volume": 12.77, "a": 11.906, "b": 5.54, "c": 6.971}, "minus_measured": {"volume": -0.9, "a": -0.276, "b": -0.123, "c": -0.163}, "volume_above_measured_percent": -6.6, "magnetic_order": "antiferromagnetic", "vCPU_hours": 11, "longest_run": "LDA single point with band energies (72 atoms, 48 k-points, bands at 47 k-points, spin-polarised): 15 min on 16 vCPUs (Intel Xeon)"}], "GGAs": [{"method": "BLYP", "program": "dft", "values": {"volume": 14.44, "a": 12.322, "b": 5.743, "c": 7.344}, "minus_measured": {"volume": 0.77, "a": 0.14, "b": 0.08, "c": 0.21}, "volume_above_measured_percent": 5.6, "magnetic_order": "antiferromagnetic", "vCPU_hours": 7.3, "longest_run": "BLYP single point with band energies (72 atoms, 45 k-points, bands at 32 k-points, spin-polarised): 6.0 min on 16 vCPUs (Intel Xeon)"}, {"method": "PBE", "program": "dft", "values": {"volume": 13.84, "a": 12.188, "b": 5.676, "c": 7.204}, "minus_measured": {"volume": 0.17, "a": 0.006, "b": 0.013, "c": 0.07}, "volume_above_measured_percent": 1.3, "magnetic_order": "antiferromagnetic", "vCPU_hours": 8.0, "longest_run": "PBE single point with band energies (72 atoms, 48 k-points, bands at 47 k-points, spin-polarised): 7.5 min on 16 vCPUs (Intel Xeon)"}, {"method": "PBEsol", "program": "dft", "values": {"volume": 13.21, "a": 12.025, "b": 5.598, "c": 7.063}, "minus_measured": {"volume": -0.46, "a": -0.157, "b": -0.065, "c": -0.071}, "volume_above_measured_percent": -3.4, "magnetic_order": "antiferromagnetic", "vCPU_hours": 16, "longest_run": "PBEsol single point (72 atoms, 108 k-points, spin-polarised): 16 min on 16 vCPUs (AMD EPYC)"}, {"method": "revPBE", "program": "dft", "values": {"volume": 14.19, "a": 12.272, "b": 5.717, "c": 7.281}, "minus_measured": {"volume": 0.52, "a": 0.09, "b": 0.054, "c": 0.147}, "volume_above_measured_percent": 3.8, "magnetic_order": "antiferromagnetic", "vCPU_hours": 7.0, "longest_run": "revPBE single point with band energies (72 atoms, 48 k-points, bands at 48 k-points, spin-polarised): 5.9 min on 16 vCPUs (AMD EPYC)"}, {"method": "RPBE", "program": "dft", "values": {"volume": 14.33, "a": 12.306, "b": 5.731, "c": 7.313}, "minus_measured": {"volume": 0.66, "a": 0.124, "b": 0.068, "c": 0.179}, "volume_above_measured_percent": 4.8, "magnetic_order": "antiferromagnetic", "vCPU_hours": 7.1, "longest_run": "RPBE single point with band energies (72 atoms, 45 k-points, bands at 48 k-points, spin-polarised): 5.2 min on 16 vCPUs (AMD EPYC)"}], "GGAs with dispersion forces": [{"method": "PBE+D3", "program": "dft", "values": {"volume": 13.5, "a": 12.108, "b": 5.639, "c": 7.119}, "minus_measured": {"volume": -0.17, "a": -0.074, "b": -0.024, "c": -0.015}, "volume_above_measured_percent": -1.2, "magnetic_order": "antiferromagnetic", "vCPU_hours": 9.1, "longest_run": "PBE+D3 single point with band energies (72 atoms, 48 k-points, bands at 47 k-points, spin-polarised): 8.0 min on 16 vCPUs (Intel Xeon)"}, {"method": "revPBE+D3", "program": "dft", "values": {"volume": 13.53, "a": 12.119, "b": 5.646, "c": 7.12}, "minus_measured": {"volume": -0.14, "a": -0.063, "b": -0.017, "c": -0.014}, "volume_above_measured_percent": -1.0, "magnetic_order": "antiferromagnetic", "vCPU_hours": 10, "longest_run": "revPBE+D3 single point with band energies (72 atoms, 48 k-points, bands at 20 k-points, spin-polarised): 13 min on 16 vCPUs (Intel Xeon)"}], "meta-GGAs": [{"method": "r²SCAN", "program": "dft", "values": {"volume": 13.46, "a": 12.1, "b": 5.634, "c": 7.106}, "minus_measured": {"volume": -0.21, "a": -0.082, "b": -0.029, "c": -0.028}, "volume_above_measured_percent": -1.6, "magnetic_order": "antiferromagnetic", "vCPU_hours": 5.0, "longest_run": "r²SCAN single point with band energies (72 atoms, 48 k-points, bands at 55 k-points, spin-polarised): 3.3 min on 16 vCPUs (Intel Xeon)"}, {"method": "r²SCAN+D3", "program": "dft", "values": {"volume": 13.31, "a": 12.063, "b": 5.618, "c": 7.07}, "minus_measured": {"volume": -0.36, "a": -0.119, "b": -0.045, "c": -0.064}, "volume_above_measured_percent": -2.7, "magnetic_order": "antiferromagnetic", "vCPU_hours": 5.5, "longest_run": "r²SCAN+D3 single point with band energies (72 atoms, 48 k-points, bands at 34 k-points, spin-polarised): 3.5 min on 16 vCPUs (Intel Xeon)"}, {"method": "r²SCAN+D4", "program": "dft", "values": {"volume": 13.36, "a": 12.074, "b": 5.622, "c": 7.085}, "minus_measured": {"volume": -0.31, "a": -0.108, "b": -0.041, "c": -0.049}, "volume_above_measured_percent": -2.3, "magnetic_order": "antiferromagnetic", "vCPU_hours": 6.0, "longest_run": "r²SCAN+D4 single point with band energies (72 atoms, 48 k-points, bands at 34 k-points, spin-polarised): 4.2 min on 16 vCPUs (Intel Xeon)"}, {"method": "r²SCAN+rVV10", "program": "dft", "values": {"volume": 13.29, "a": 12.06, "b": 5.616, "c": 7.065}, "minus_measured": {"volume": -0.38, "a": -0.122, "b": -0.047, "c": -0.069}, "volume_above_measured_percent": -2.8, "magnetic_order": "antiferromagnetic", "vCPU_hours": 5.4, "longest_run": "r²SCAN+rVV10 single point with band energies (72 atoms, 48 k-points, bands at 55 k-points, spin-polarised): 3.3 min on 16 vCPUs (AMD EPYC)"}], "functionals with a Hubbard U": [{"method": "r²SCAN+U", "program": "dft", "values": {"volume": 13.47, "a": 12.109, "b": 5.638, "c": 7.105}, "minus_measured": {"volume": -0.2, "a": -0.073, "b": -0.025, "c": -0.029}, "volume_above_measured_percent": -1.4, "magnetic_order": "antiferromagnetic", "vCPU_hours": 7.4, "longest_run": "r²SCAN+U single point with band energies (72 atoms, 48 k-points, bands at 56 k-points, spin-polarised): 7.7 min on 16 vCPUs (Intel Xeon)"}], "hybrid functionals": [{"method": "B3LYP", "program": "dft", "values": {"volume": 13.97, "a": 12.214, "b": 5.687, "c": 7.238}, "minus_measured": {"volume": 0.3, "a": 0.032, "b": 0.024, "c": 0.104}, "volume_above_measured_percent": 2.2, "magnetic_order": "antiferromagnetic", "vCPU_hours": 53, "longest_run": "B3LYP relaxation (72 atoms, 3 k-points, spin-polarised, 8 steps): 39 min on 32 vCPUs (Intel Xeon)"}, {"method": "HSE06", "program": "dft", "values": {"volume": 13.46, "a": 12.093, "b": 5.628, "c": 7.119}, "minus_measured": {"volume": -0.21, "a": -0.089, "b": -0.035, "c": -0.015}, "volume_above_measured_percent": -1.5, "magnetic_order": "antiferromagnetic", "vCPU_hours": 39, "longest_run": "HSE06 relaxation (72 atoms, 3 k-points, spin-polarised, 7 steps): 22 min on 32 vCPUs (AMD EPYC)"}, {"method": "HSE06+D3", "program": "dft", "values": {"volume": 13.03, "a": 11.98, "b": 5.578, "c": 7.018}, "minus_measured": {"volume": -0.64, "a": -0.202, "b": -0.085, "c": -0.116}, "volume_above_measured_percent": -4.7, "magnetic_order": "antiferromagnetic", "vCPU_hours": 43, "longest_run": "HSE06+D3 relaxation (36 atoms, 6 k-points, spin-polarised, 7 steps): 32 min on 16 vCPUs (AMD EPYC)"}, {"method": "HSEsol", "program": "dft", "values": {"volume": 13.05, "a": 11.98, "b": 5.575, "c": 7.033}, "minus_measured": {"volume": -0.62, "a": -0.202, "b": -0.088, "c": -0.101}, "volume_above_measured_percent": -4.5, "magnetic_order": "antiferromagnetic", "vCPU_hours": 49, "longest_run": "HSEsol relaxation (72 atoms, 3 k-points, spin-polarised, 7 steps): 39 min on 32 vCPUs (AMD EPYC)"}, {"method": "PBE0", "program": "dft", "values": {"volume": 13.46, "a": 12.095, "b": 5.628, "c": 7.118}, "minus_measured": {"volume": -0.21, "a": -0.087, "b": -0.035, "c": -0.016}, "volume_above_measured_percent": -1.6, "magnetic_order": "antiferromagnetic", "vCPU_hours": 50, "longest_run": "PBE0 relaxation (72 atoms, 3 k-points, spin-polarised, 7 steps): 36 min on 32 vCPUs (Intel Xeon)"}, {"method": "r²SCAN0", "program": "dft", "values": {"volume": 13.28, "a": 12.057, "b": 5.611, "c": 7.067}, "minus_measured": {"volume": -0.39, "a": -0.125, "b": -0.052, "c": -0.067}, "volume_above_measured_percent": -2.9, "magnetic_order": "antiferromagnetic", "vCPU_hours": 52, "longest_run": "r²SCAN0 relaxation (72 atoms, 3 k-points, spin-polarised, 8 steps): 39 min on 32 vCPUs (AMD EPYC)"}, {"method": "r²SCANh", "program": "dft", "values": {"volume": 13.38, "a": 12.073, "b": 5.623, "c": 7.094}, "minus_measured": {"volume": -0.29, "a": -0.109, "b": -0.04, "c": -0.04}, "volume_above_measured_percent": -2.1, "magnetic_order": "antiferromagnetic", "vCPU_hours": 43, "longest_run": "r²SCANh relaxation (36 atoms, 6 k-points, spin-polarised, 6 steps): 40 min on 16 vCPUs (Intel Xeon)"}]}}